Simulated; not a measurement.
{"formula": "NdGaO3", "space_group": "Pnma", "property": "magnetic order and moments", "units": {"spin moment of Nd": "μB"}, "notes": ["A real order can be non-collinear, or repeat over a longer distance than any of the few arrangements that are calculated.", "An ordered moment that is measured by neutrons includes the orbital part, and in an antiferromagnet is lowered by zero-point fluctuations of the spins, while a calculated one is the spin within a sphere.", "An atom's calculated moment is the spin within a sphere whose radius is about 0.4 of its shortest bond. That isn't what is measured: in an ionic crystal it leaves out part of the ion's spin, a tenth in one test. So no difference from a measured moment is worked out.", "A calculated order is given here only by its sort, so an antiferromagnetic one may have another pattern than the measured one.", "The measured volume is a single paper's, mostly at room temperature, and other papers' can differ from it by 1 or 2%.", "A ground state's magnetic order is among collinear orders.", "A ground state's spin moment of Nd is of the spin within an atomic sphere.", "A hybrid's magnetic order is among a few collinear orders from r²SCAN's search.", "The starting structure is a measured one from the Crystallography Open Database, with 20 atoms in the primitive cell.", "Our PAW files hold the 4f electrons of Nd in the core, as those of a trivalent ion, so its 4f moments and levels are left out unless a method treats that shell by name.", "A method without structure_from relaxed the crystal itself. Its time sums all of its runs on this crystal, with any search of magnetic orders. A method with structure_from starts from that ground state, whose runs its time leaves out, and so does one with relaxed_again_from, which then relaxes the crystal by its own method. Runs on elements and free atoms, which many crystals share, are mostly left out too. Machines differ, so like runs' times can differ severalfold. K-points are counted before symmetry."], "measured": [{"quantity": "magnetic order", "value": "antiferromagnetic", "conditions": "by neutron diffraction, on a powder, at low temperature", "source": "Marti et al., Physical Review B, 1995", "remark": "The calculation holds the 4f electrons of Nd in the core, and so leaves out their moments."}, {"quantity": "ordered moment of Nd", "value": 1.1, "conditions": "roughly, below about 1 K, by neutron diffraction, on a powder", "source": "Marti et al., Physical Review B, 1995", "remark": "The calculation holds the 4f electrons of Nd in the core, and so leaves out their moments."}], "calculated": {"the local density approximation": [{"method": "LDA", "program": "our DFT code", "values": {"magnetic order": "none", "spin moment of Nd": 0.0}, "volume_above_measured_percent": -2.3, "vCPU_hours": 0.13, "longest_run": "Our DFT code, LDA relaxation (20 atoms, 36 k-points, 7 steps): 47 s on 4 vCPUs (Intel Xeon)"}], "GGAs": [{"method": "AM05", "program": "VASP 6.6.1", "values": {"magnetic order": "none", "spin moment of Nd": 0.0}, "volume_above_measured_percent": 1.0}, {"method": "BLYP", "program": "our DFT code", "values": {"magnetic order": "none", "spin moment of Nd": 0.0}, "volume_above_measured_percent": 8.6, "vCPU_hours": 0.12, "longest_run": "Our DFT code, BLYP relaxation (20 atoms, 36 k-points, 9 steps): 42 s on 4 vCPUs (AMD EPYC)"}, {"method": "PBE", "program": "our DFT code", "values": {"magnetic order": "none", "spin moment of Nd": 0.0}, "volume_above_measured_percent": 4.8, "vCPU_hours": 0.12, "longest_run": "Our DFT code, PBE relaxation (20 atoms, 36 k-points, 7 steps): 31 s on 4 vCPUs (AMD EPYC)"}, {"method": "PBEsol", "program": "our DFT code", "values": {"magnetic order": "none", "spin moment of Nd": 0.0}, "volume_above_measured_percent": 0.7, "vCPU_hours": 0.11, "longest_run": "Our DFT code, PBEsol relaxation (20 atoms, 36 k-points, 5 steps): 36 s on 4 vCPUs (Intel Xeon)"}, {"method": "revPBE", "program": "our DFT code", "values": {"magnetic order": "none", "spin moment of Nd": 0.0}, "volume_above_measured_percent": 6.9, "vCPU_hours": 0.16, "longest_run": "Our DFT code, revPBE relaxation (20 atoms, 36 k-points, 7 steps): 53 s on 4 vCPUs (Intel Xeon)"}, {"method": "RPBE", "program": "our DFT code", "values": {"magnetic order": "none", "spin moment of Nd": 0.0}, "volume_above_measured_percent": 7.7, "vCPU_hours": 0.18, "longest_run": "Our DFT code, RPBE relaxation (20 atoms, 36 k-points, 8 steps): 61 s on 4 vCPUs (Intel Xeon)"}], "GGAs with dispersion forces": [{"method": "BEEF-vdW", "program": "VASP 6.6.1", "values": {"magnetic order": "none", "spin moment of Nd": 0.0}, "volume_above_measured_percent": 5.9}, {"method": "optB86b-vdW", "program": "VASP 6.6.1", "values": {"magnetic order": "none", "spin moment of Nd": 0.0}, "volume_above_measured_percent": 2.5}, {"method": "optB88-vdW", "program": "VASP 6.6.1", "values": {"magnetic order": "none", "spin moment of Nd": 0.0}, "volume_above_measured_percent": 3.7}, {"method": "PBE+D3", "program": "our DFT code", "values": {"magnetic order": "none", "spin moment of Nd": 0.0}, "volume_above_measured_percent": 2.7, "vCPU_hours": 0.13, "longest_run": "Our DFT code, PBE+D3 relaxation (20 atoms, 36 k-points, 6 steps): 29 s on 4 vCPUs (AMD EPYC)"}, {"method": "rev-vdW-DF2", "program": "VASP 6.6.1", "values": {"magnetic order": "none", "spin moment of Nd": 0.0}, "volume_above_measured_percent": 2.8}, {"method": "revPBE+D3", "program": "our DFT code", "values": {"magnetic order": "none", "spin moment of Nd": 0.0}, "volume_above_measured_percent": 2.8, "vCPU_hours": 0.11, "longest_run": "Our DFT code, revPBE+D3 single point with band energies (20 atoms, 36 k-points, bands at 71 k-points): 27 s on 4 vCPUs (Intel Xeon)"}, {"method": "rVV10", "program": "VASP 6.6.1", "values": {"magnetic order": "none", "spin moment of Nd": 0.0}, "volume_above_measured_percent": 6.4}, {"method": "vdW-DF-cx", "program": "VASP 6.6.1", "values": {"magnetic order": "none", "spin moment of Nd": 0.0}, "volume_above_measured_percent": 1.4}, {"method": "vdW-DF2", "program": "VASP 6.6.1", "values": {"magnetic order": "none", "spin moment of Nd": 0.0}, "volume_above_measured_percent": 11.1}, {"method": "vdW-DF3-opt2", "program": "VASP 6.6.1", "values": {"magnetic order": "none", "spin moment of Nd": 0.0}, "volume_above_measured_percent": 2.3}], "meta-GGAs": [{"method": "LAK", "program": "VASP 6.6.1", "values": {"magnetic order": "none", "spin moment of Nd": 0.0}, "volume_above_measured_percent": 4.2}, {"method": "MS2", "program": "VASP 6.6.1", "values": {"magnetic order": "none", "spin moment of Nd": 0.0}, "volume_above_measured_percent": 0.8}, {"method": "revTPSS", "program": "VASP 6.6.1", "values": {"magnetic order": "none", "spin moment of Nd": 0.0}, "volume_above_measured_percent": 2.1}, {"method": "r²SCAN", "program": "our DFT code", "values": {"magnetic order": "none", "spin moment of Nd": 0.0}, "volume_above_measured_percent": 1.1, "vCPU_hours": 0.093, "longest_run": "Our DFT code, r²SCAN single point (20 atoms, 36 k-points, spin-polarised): 21 s on 4 vCPUs (Intel Xeon)"}, {"method": "r²SCAN", "program": "VASP 6.6.1", "values": {"magnetic order": "none", "spin moment of Nd": 0.0}, "volume_above_measured_percent": 1.5}, {"method": "r²SCAN+D3", "program": "our DFT code", "values": {"magnetic order": "none", "spin moment of Nd": 0.0}, "volume_above_measured_percent": 0.2, "vCPU_hours": 0.15, "longest_run": "Our DFT code, r²SCAN+D3 relaxation (20 atoms, 36 k-points, 5 steps): 19 s on 4 vCPUs (AMD EPYC)"}, {"method": "r²SCAN+D4", "program": "our DFT code", "values": {"magnetic order": "none", "spin moment of Nd": 0.0}, "volume_above_measured_percent": 0.4, "vCPU_hours": 0.16, "longest_run": "Our DFT code, r²SCAN+D4 single point (20 atoms, 36 k-points, spin-polarised): 29 s on 4 vCPUs (AMD EPYC)"}, {"method": "r²SCAN+rVV10", "program": "our DFT code", "values": {"magnetic order": "none", "spin moment of Nd": 0.0}, "volume_above_measured_percent": 0.2, "vCPU_hours": 0.22, "longest_run": "Our DFT code, r²SCAN+rVV10 single point (20 atoms, 36 k-points, spin-polarised): 21 s on 4 vCPUs (Intel Xeon)"}, {"method": "SCAN", "program": "VASP 6.6.1", "values": {"magnetic order": "none", "spin moment of Nd": 0.0}, "volume_above_measured_percent": 0.8}], "hybrid functionals": [{"method": "B3LYP", "program": "our DFT code", "values": {"magnetic order": "none", "spin moment of Nd": 0.0}, "volume_above_measured_percent": 4.3, "vCPU_hours": 1.1, "longest_run": "Our DFT code, B3LYP relaxation (20 atoms, 18 k-points, 6 steps): 2.9 min on 16 vCPUs (AMD EPYC)"}, {"method": "HSE06", "program": "our DFT code", "values": {"magnetic order": "none", "spin moment of Nd": 0.0}, "volume_above_measured_percent": 1.0, "vCPU_hours": 1.1, "longest_run": "Our DFT code, HSE06 relaxation (20 atoms, 18 k-points, 6 steps): 3.0 min on 16 vCPUs (Intel Xeon)"}, {"method": "HSE06+D3", "program": "our DFT code", "values": {"magnetic order": "none", "spin moment of Nd": 0.0}, "volume_above_measured_percent": -1.6, "vCPU_hours": 1.9, "longest_run": "Our DFT code, HSE06+D3 relaxation (20 atoms, 18 k-points, 6 steps): 5.6 min on 16 vCPUs (AMD EPYC)"}, {"method": "HSEsol", "program": "our DFT code", "values": {"magnetic order": "none", "spin moment of Nd": 0.0}, "volume_above_measured_percent": -1.6, "vCPU_hours": 1.2, "longest_run": "Our DFT code, HSEsol relaxation (20 atoms, 18 k-points, 6 steps): 3.2 min on 16 vCPUs (Intel Xeon)"}, {"method": "PBE0", "program": "our DFT code", "values": {"magnetic order": "none", "spin moment of Nd": 0.0}, "volume_above_measured_percent": 0.9, "vCPU_hours": 1.4, "longest_run": "Our DFT code, PBE0 relaxation (20 atoms, 18 k-points, 6 steps): 3.5 min on 16 vCPUs (Intel Xeon)"}, {"method": "r²SCAN0", "program": "our DFT code", "values": {"magnetic order": "none", "spin moment of Nd": 0.0}, "volume_above_measured_percent": -0.8, "vCPU_hours": 1.1, "longest_run": "Our DFT code, r²SCAN0 relaxation (20 atoms, 18 k-points, 6 steps): 3.1 min on 16 vCPUs (Intel Xeon)"}, {"method": "r²SCANh", "program": "our DFT code", "values": {"magnetic order": "none", "spin moment of Nd": 0.0}, "volume_above_measured_percent": 0.3, "vCPU_hours": 1.0, "longest_run": "Our DFT code, r²SCANh relaxation (20 atoms, 18 k-points, 6 steps): 2.2 min on 16 vCPUs (Intel Xeon)"}]}, "without_a_value": [{"methods": ["r²SCAN-L in VASP"], "why": "Our set-up doesn't run it."}, {"methods": ["OFR2 in VASP"], "why": "Our set-up doesn't run it."}]}